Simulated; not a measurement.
{"formula": "CdGeP2", "space_group": "I-42d", "property": "permittivity and refractive index", "units": {}, "notes": ["An index that is measured with visible or near-infrared light lies above its long-wavelength limit, and the more so the nearer the light is to the gap.", "The starting structure is a measured one from the Crystallography Open Database, with 8 atoms in the primitive cell.", "A method without structure_from relaxed the crystal itself. Its time sums all of its runs on this crystal, with any search of magnetic orders. A method with structure_from starts from that ground state, whose runs its time leaves out, and so does one with relaxed_again_from, which then relaxes the crystal by its own method. Runs on elements and free atoms, which many crystals share, are mostly left out too. Machines differ, so like runs' times can differ severalfold. K-points are counted before symmetry."], "notes_on_several_methods": [{"methods": ["B3LYP, of the electrons alone, at long wavelengths", "HSE06+D3, of the electrons alone, at long wavelengths", "HSE06, of the electrons alone, at long wavelengths", "HSEsol, of the electrons alone, at long wavelengths", "PBE0, of the electrons alone, at long wavelengths", "r²SCANh, of the electrons alone, at long wavelengths"], "note": "The force constants come from a coarser k-mesh than usual, and are corrected by the change that r²SCAN shows between the two."}], "caution": "Some of these results are doubtful; see the notes after them.", "measured": [{"quantity": "refractive index along c", "value": 3.19, "conditions": "for light of 5 µm polarised along c, by minimum deviation in a prism, on a single crystal", "source": "Kildal, Technical Report AFML-TR-72-277, 1972"}, {"quantity": "birefringence", "value": 0.0135, "conditions": "positive, for light of 2.1 µm, by minimum deviation in a prism, on a single crystal", "source": "Kildal, Technical Report AFML-TR-72-277, 1972"}], "calculated": {"the local density approximation": [{"method": "LDA, of the electrons alone, at long wavelengths", "program": "our DFT code", "structure_from": "LDA", "calculation": "the dielectric response", "qualified_as": {"birefringence": "in size"}, "caution": "Some of these results are doubtful; see the notes after them.", "values": {"refractive index along c": 3.64, "birefringence": 0.0474}, "minus_measured": {"refractive index along c": 0.45, "birefringence": 0.0339}, "vCPU_hours": 5.7, "longest_run": "Our DFT code, LDA DFPT permittivity and Born charges with their ground state (8 atoms, 600 k-points, 3,960-point k-mesh for the field's response in a reduced basis): 10 min on 32 vCPUs (AMD EPYC)", "notes_on_the_results": {"notes": ["In LDA, whose gaps are usually too narrow, the least direct gap is only 0.86 eV, so the index and the figures that follow from it may be too large."]}}], "GGAs": [{"method": "PBE, of the electrons alone, at long wavelengths", "program": "our DFT code", "structure_from": "PBE", "calculation": "the dielectric response", "qualified_as": {"birefringence": "in size"}, "caution": "Some of these results are doubtful; see the notes after them.", "values": {"refractive index along c": 3.65, "birefringence": 0.0718}, "minus_measured": {"refractive index along c": 0.46, "birefringence": 0.0583}, "vCPU_hours": 11, "longest_run": "Our DFT code, PBE DFPT Γ-point phonons, permittivity and Born charges with their ground state (8 atoms, 200 k-points, 5,280-point non-uniform k-mesh for the field's response in a reduced basis): 21 min on 32 vCPUs (Intel Xeon)", "notes_on_the_results": {"notes": ["In PBE, whose gaps are usually too narrow, the least direct gap is only 0.63 eV, so the index and the figures that follow from it may be too large."]}}, {"method": "PBEsol, of the electrons alone, at long wavelengths", "program": "our DFT code", "structure_from": "PBEsol", "calculation": "the dielectric response", "qualified_as": {"birefringence": "in size"}, "caution": "Some of these results are doubtful; see the notes after them.", "values": {"refractive index along c": 3.62, "birefringence": 0.0504}, "minus_measured": {"refractive index along c": 0.43, "birefringence": 0.0369}, "vCPU_hours": 6.4, "longest_run": "Our DFT code, PBEsol DFPT permittivity and Born charges with their ground state (8 atoms, 600 k-points, 3,960-point k-mesh for the field's response in a reduced basis): 11 min on 32 vCPUs (Intel Xeon)", "notes_on_the_results": {"notes": ["In PBEsol, whose gaps are usually too narrow, the least direct gap is only 0.82 eV, so the index and the figures that follow from it may be too large."]}}, {"method": "PBEsol, on the structure from r²SCAN, of the electrons alone, at long wavelengths", "program": "our DFT code", "structure_from": "r²SCAN", "calculation": "the electrons' response", "qualified_as": {"birefringence": "in size"}, "values": {"refractive index along c": 3.63, "birefringence": 0.0437}, "minus_measured": {"refractive index along c": 0.44, "birefringence": 0.0302}, "vCPU_hours": 4.6, "longest_run": "Our DFT code, PBEsol DFPT permittivity and Born charges with their ground state (8 atoms, 600 k-points, 4,752-point non-uniform k-mesh for the field's response in a reduced basis): 8.1 min on 32 vCPUs (AMD EPYC)"}, {"method": "revPBE, of the electrons alone, at long wavelengths", "program": "our DFT code", "structure_from": "revPBE", "calculation": "the dielectric response", "qualified_as": {"birefringence": "in size"}, "caution": "Some of these results are doubtful; see the notes after them.", "values": {"refractive index along c": 3.65, "birefringence": 0.0806}, "minus_measured": {"refractive index along c": 0.46, "birefringence": 0.0671}, "vCPU_hours": 9.8, "longest_run": "Our DFT code, revPBE DFPT Γ-point phonons, permittivity and Born charges with their ground state (8 atoms, 200 k-points, 5,280-point non-uniform k-mesh for the field's response in a reduced basis): 18 min on 32 vCPUs (Intel Xeon)", "notes_on_the_results": {"notes": ["In revPBE, whose gaps are usually too narrow, the least direct gap is only 0.58 eV, so the index and the figures that follow from it may be too large."]}}, {"method": "RPBE, of the electrons alone, at long wavelengths", "program": "our DFT code", "structure_from": "RPBE", "calculation": "the dielectric response", "qualified_as": {"birefringence": "in size"}, "caution": "Some of these results are doubtful; see the notes after them.", "values": {"refractive index along c": 3.65, "birefringence": 0.0845}, "minus_measured": {"refractive index along c": 0.46, "birefringence": 0.071}, "vCPU_hours": 5.0, "longest_run": "Our DFT code, RPBE DFPT Γ-point phonons, permittivity and Born charges with their ground state (8 atoms, 200 k-points, 6,240-point non-uniform k-mesh for the field's response in a reduced basis): 9.5 min on 32 vCPUs (AMD EPYC)", "notes_on_the_results": {"notes": ["In RPBE, whose gaps are usually too narrow, the least direct gap is only 0.56 eV, so the index and the figures that follow from it may be too large."]}}], "GGAs with dispersion forces": [{"method": "PBE+D3, of the electrons alone, at long wavelengths", "program": "our DFT code", "structure_from": "PBE+D3", "calculation": "the dielectric response", "qualified_as": {"birefringence": "in size"}, "caution": "Some of these results are doubtful; see the notes after them.", "values": {"refractive index along c": 3.55, "birefringence": 0.0404}, "minus_measured": {"refractive index along c": 0.36, "birefringence": 0.0269}, "vCPU_hours": 7.3, "longest_run": "Our DFT code, PBE+D3 DFPT permittivity and Born charges with their ground state (8 atoms, 600 k-points, 3,960-point k-mesh for the field's response in a reduced basis): 13 min on 32 vCPUs (Intel Xeon)", "notes_on_the_results": {"notes": ["In PBE+D3, whose gaps are usually too narrow, the least direct gap is only 0.86 eV, so the index and the figures that follow from it may be too large."]}}, {"method": "revPBE+D3, of the electrons alone, at long wavelengths", "program": "our DFT code", "structure_from": "revPBE+D3", "calculation": "the dielectric response", "qualified_as": {"birefringence": "in size"}, "caution": "Some of these results are doubtful; see the notes after them.", "values": {"refractive index along c": 3.45, "birefringence": 0.0201}, "minus_measured": {"refractive index along c": 0.26, "birefringence": 0.0066}, "vCPU_hours": 1.1, "longest_run": "Our DFT code, revPBE+D3 DFPT Γ-point phonons, permittivity and Born charges with their ground state (8 atoms, 147 k-points, 1,080-point non-uniform k-mesh for the field's response in a reduced basis): 4.0 min on 16 vCPUs (AMD EPYC)", "notes_on_the_results": {"notes": ["In revPBE+D3, whose gaps are usually too narrow, the least direct gap is only 1.05 eV, so the index and the figures that follow from it may be too large."]}}], "meta-GGAs": [{"method": "r²SCAN with independent particles and r²SCAN's gap, at long wavelengths", "program": "our DFT code", "structure_from": "r²SCAN", "calculation": "an absorption spectrum", "qualified_as": {"refractive index": "a mean over directions", "birefringence": "in size"}, "values": {"refractive index": 3.33, "birefringence": 0.0147}, "minus_measured": {"birefringence": 0.0012}, "vCPU_hours": 0.092, "longest_run": "Our DFT code, r²SCAN single point with independent-particle optics (8 atoms, 5×5×5 k-mesh, 35 empty bands): 73 s on 4 vCPUs (AMD EPYC)"}, {"method": "r²SCAN with spin–orbit coupling, by independent particles and with the shift to HSE06's gap, at long wavelengths", "program": "our DFT code", "structure_from": "r²SCAN", "calculation": "an absorption spectrum with spin–orbit coupling", "qualified_as": {"refractive index": "a mean over directions", "birefringence": "in size"}, "values": {"refractive index": 3.17, "birefringence": 0.00757}, "minus_measured": {"birefringence": -0.00593}, "vCPU_hours": 6.0, "longest_run": "Our DFT code, r²SCAN+SOC single point with independent-particle optics (8 atoms, 75 k-points, 9,375-point k-mesh for the optics, 70 empty bands): 18 min on 16 vCPUs (AMD EPYC)", "notes_on_the_results": {"notes": ["The value at 589 nm is rough: near that height above the edge, a sum on this k-mesh without the coupling is up to 20% off the converged absorption."]}}, {"method": "r²SCAN+D3, of the electrons alone, at long wavelengths", "program": "our DFT code", "structure_from": "r²SCAN+D3", "calculation": "the dielectric response", "qualified_as": {"birefringence": "in size"}, "caution": "Some of these results are doubtful; see the notes after them.", "values": {"refractive index along c": 3.29, "birefringence": 0.018}, "minus_measured": {"refractive index along c": 0.1, "birefringence": 0.0045}, "vCPU_hours": 2.2, "longest_run": "Our DFT code, r²SCAN+D3 DFPT permittivity and Born charges with their ground state (8 atoms, 600 k-points, 1,152-point non-uniform k-mesh for the field's response in a reduced basis): 5.6 min on 16 vCPUs (AMD EPYC)", "notes_on_the_results": {"notes": ["In r²SCAN+D3, whose gaps are usually too narrow, the least direct gap is only 1.35 eV, so the index and the figures that follow from it may be too large."]}}, {"method": "r²SCAN, of the electrons alone, at long wavelengths", "program": "our DFT code", "structure_from": "r²SCAN", "calculation": "the dielectric response", "qualified_as": {"birefringence": "in size"}, "caution": "Some of these results are doubtful; see the notes after them.", "values": {"refractive index along c": 3.31, "birefringence": 0.0247}, "minus_measured": {"refractive index along c": 0.12, "birefringence": 0.0112}, "vCPU_hours": 4.7, "longest_run": "Our DFT code, r²SCAN DFPT permittivity and Born charges with their ground state (8 atoms, 600 k-points, 1,152-point non-uniform k-mesh for the field's response in a reduced basis): 15 min on 16 vCPUs (Intel Xeon)", "notes_on_the_results": {"notes": ["In r²SCAN, whose gaps are usually too narrow, the least direct gap is only 1.25 eV, so the index and the figures that follow from it may be too large."]}}, {"method": "r²SCAN, of the electrons alone, at long wavelengths", "program": "VASP 6.6.1", "structure_from": "r²SCAN", "calculation": "the dielectric response", "qualified_as": {"birefringence": "in size"}, "notes": ["VASP calculated the response to a field from finite fields, and the vibrations at Γ from displacements in r²SCAN, for the crystal as our DFT code relaxed it."], "values": {"refractive index along c": 3.3, "birefringence": 0.0299}, "minus_measured": {"refractive index along c": 0.11, "birefringence": 0.0164}}, {"method": "r²SCAN, of the electrons alone, at long wavelengths", "program": "our DFT code", "structure_from": "r²SCAN+rVV10", "calculation": "the dielectric response", "qualified_as": {"birefringence": "in size"}, "caution": "Some of these results are doubtful; see the notes after them.", "values": {"refractive index along c": 3.29, "birefringence": 0.0202}, "minus_measured": {"refractive index along c": 0.1, "birefringence": 0.0067}, "vCPU_hours": 3.2, "longest_run": "Our DFT code, r²SCAN DFPT permittivity and Born charges with their ground state (8 atoms, 600 k-points, 1,152-point non-uniform k-mesh for the field's response in a reduced basis): 7.1 min on 16 vCPUs (AMD EPYC)", "notes_on_the_results": {"notes": ["In r²SCAN, whose gaps are usually too narrow, the least direct gap is only 1.31 eV, so the index and the figures that follow from it may be too large."]}}, {"method": "r²SCAN, of the electrons alone, at long wavelengths", "program": "our DFT code", "structure_from": "r²SCAN+D4", "calculation": "the dielectric response", "qualified_as": {"birefringence": "in size"}, "caution": "Some of these results are doubtful; see the notes after them.", "values": {"refractive index along c": 3.29, "birefringence": 0.0209}, "minus_measured": {"refractive index along c": 0.1, "birefringence": 0.0074}, "vCPU_hours": 1.9, "longest_run": "Our DFT code, r²SCAN DFPT permittivity and Born charges with their ground state (8 atoms, 600 k-points, 1,152-point non-uniform k-mesh for the field's response in a reduced basis): 5.0 min on 16 vCPUs (AMD EPYC)", "notes_on_the_results": {"notes": ["In r²SCAN, whose gaps are usually too narrow, the least direct gap is only 1.32 eV, so the index and the figures that follow from it may be too large."]}}, {"method": "r²SCAN, on the structure from r²SCAN, of the electrons alone, at long wavelengths", "program": "our DFT code", "structure_from": "r²SCAN", "calculation": "the electrons' response", "qualified_as": {"birefringence": "in size"}, "values": {"refractive index along c": 3.31, "birefringence": 0.0247}, "minus_measured": {"refractive index along c": 0.12, "birefringence": 0.0112}, "vCPU_hours": 4.8, "longest_run": "Our DFT code, r²SCAN DFPT permittivity and Born charges with their ground state (8 atoms, 600 k-points, 1,152-point non-uniform k-mesh for the field's response in a reduced basis): 15 min on 16 vCPUs (Intel Xeon)"}], "hybrid functionals": [{"method": "B3LYP, of the electrons alone, at long wavelengths", "program": "our DFT code", "structure_from": "B3LYP", "calculation": "the dielectric response", "qualified_as": {"birefringence": "in size"}, "caution": "Some of these results are doubtful; see the notes after them.", "values": {"refractive index along c": 3.24, "birefringence": 0.0302}, "minus_measured": {"refractive index along c": 0.05, "birefringence": 0.0167}, "vCPU_hours": 13, "longest_run": "Our DFT code, r²SCAN DFPT permittivity and Born charges with their ground state (8 atoms, 432 k-points, 1,344-point non-uniform k-mesh for the field's response in a reduced basis): 9.0 min on 16 vCPUs (AMD EPYC)", "notes_on_the_results": {"notes": ["The field's k-mesh was a little too coarse. So the response is corrected by two thirds of the change that r²SCAN shows from that mesh to a converged one, since HSE06's electronic permittivity changed by about that share in our tests."]}}, {"method": "HSE06+D3, of the electrons alone, at long wavelengths", "program": "our DFT code", "structure_from": "HSE06+D3", "calculation": "the dielectric response", "qualified_as": {"birefringence": "in size"}, "values": {"refractive index along c": 3.11, "birefringence": 0.00168}, "minus_measured": {"refractive index along c": -0.08, "birefringence": -0.01182}, "vCPU_hours": 12, "longest_run": "Our DFT code, HSE06 DFPT permittivity and Born charges with their ground state (8 atoms, 6×6×6 k-mesh, 6×6×6 k-mesh for the field's response in a reduced basis, 3×3×3 k-mesh for the exact exchange in that response): 10 min on 32 vCPUs (Intel Xeon)"}, {"method": "HSE06, of the electrons alone, at long wavelengths", "program": "our DFT code", "structure_from": "HSE06", "calculation": "the dielectric response", "qualified_as": {"birefringence": "in size"}, "values": {"refractive index along c": 3.15, "birefringence": 0.0155}, "minus_measured": {"refractive index along c": -0.04, "birefringence": 0.002}, "vCPU_hours": 13, "longest_run": "Our DFT code, HSE06 DFPT permittivity and Born charges with their ground state (8 atoms, 75 k-points, 1,600-point non-uniform k-mesh for the field's response in a reduced basis, 2×2×2 k-mesh for the exact exchange in that response): 20 min on 32 vCPUs (AMD EPYC)"}, {"method": "HSE06, on the structure from r²SCAN, of the electrons alone, at long wavelengths", "program": "our DFT code", "structure_from": "r²SCAN", "calculation": "the electrons' response", "qualified_as": {"birefringence": "in size"}, "values": {"refractive index along c": 3.15, "birefringence": 0.0131}, "minus_measured": {"refractive index along c": -0.04, "birefringence": -0.0004}, "vCPU_hours": 10, "longest_run": "Our DFT code, HSE06 DFPT permittivity and Born charges with their ground state (8 atoms, 75 k-points, 1,600-point non-uniform k-mesh for the field's response in a reduced basis, 2×2×2 k-mesh for the exact exchange in that response): 19 min on 32 vCPUs (AMD EPYC)"}, {"method": "HSEsol, of the electrons alone, at long wavelengths", "program": "our DFT code", "structure_from": "HSEsol", "calculation": "the dielectric response", "qualified_as": {"birefringence": "in size"}, "values": {"refractive index along c": 3.17, "birefringence": 0.0115}, "minus_measured": {"refractive index along c": -0.02, "birefringence": -0.002}, "vCPU_hours": 15, "longest_run": "Our DFT code, HSEsol DFPT permittivity and Born charges with their ground state (8 atoms, 6×6×6 k-mesh, 6×6×6 k-mesh for the field's response in a reduced basis, 3×3×3 k-mesh for the exact exchange in that response): 16 min on 32 vCPUs (Intel Xeon)"}, {"method": "PBE0, of the electrons alone, at long wavelengths", "program": "our DFT code", "structure_from": "PBE0", "calculation": "the dielectric response", "qualified_as": {"birefringence": "in size"}, "caution": "Some of these results are doubtful; see the notes after them.", "values": {"refractive index along c": 3.1, "birefringence": 0.0116}, "minus_measured": {"refractive index along c": -0.09, "birefringence": -0.0019}, "vCPU_hours": 21, "longest_run": "Our DFT code, PBE0 DFPT permittivity and Born charges with their ground state (8 atoms, 6×6×6 k-mesh): 19 min on 32 vCPUs (Intel Xeon)", "notes_on_the_results": {"notes": ["The field's k-mesh was a little too coarse. So the response is corrected by two thirds of the change that r²SCAN shows from that mesh to a converged one, since HSE06's electronic permittivity changed by about that share in our tests."]}}, {"method": "r²SCAN with independent particles and HSE06's gap, at long wavelengths", "program": "our DFT code", "structure_from": "r²SCAN", "calculation": "an absorption spectrum", "qualified_as": {"refractive index": "a mean over directions", "birefringence": "in size"}, "values": {"refractive index": 3.17, "birefringence": 0.00775}, "minus_measured": {"birefringence": -0.00575}, "vCPU_hours": 0.2, "longest_run": "Our DFT code, r²SCAN single point with independent-particle optics (8 atoms, 5×5×5 k-mesh, 35 empty bands): 64 s on 4 vCPUs (AMD EPYC)"}, {"method": "r²SCANh, of the electrons alone, at long wavelengths", "program": "our DFT code", "structure_from": "r²SCANh", "calculation": "the dielectric response", "qualified_as": {"birefringence": "in size"}, "caution": "Some of these results are doubtful; see the notes after them.", "values": {"refractive index along c": 3.17, "birefringence": 0.0132}, "minus_measured": {"refractive index along c": -0.02, "birefringence": -0.0003}, "vCPU_hours": 10, "longest_run": "Our DFT code, r²SCANh DFPT permittivity and Born charges with their ground state (8 atoms, 6×6×6 k-mesh): 6.3 min on 32 vCPUs (AMD EPYC)", "notes_on_the_results": {"notes": ["The field's k-mesh was a little too coarse. So the response is corrected by two thirds of the change that r²SCAN shows from that mesh to a converged one, since HSE06's electronic permittivity changed by about that share in our tests."]}}], "GW and the Bethe–Salpeter equation": [{"method": "r²SCAN with independent particles and G₀W₀'s gap, at long wavelengths", "program": "our DFT code", "structure_from": "r²SCAN", "calculation": "an absorption spectrum", "qualified_as": {"refractive index": "a mean over directions", "birefringence": "in size"}, "notes": ["A shift to G₀W₀'s gap, with no excitons to draw the absorption back down, tends to make the index and its dispersion too low, most where the gap is wide."], "values": {"refractive index": 3.18, "birefringence": 0.00811}, "minus_measured": {"birefringence": -0.00539}, "vCPU_hours": 2.2, "longest_run": "Our DFT code, G₀W₀@r²SCAN quasiparticle energies with their ground state (8 atoms, 4 k-points, 1,754 bands, 260 eV screening cutoff): 12 min on 4 vCPUs (AMD EPYC)"}]}, "without_a_value": [{"methods": ["the dielectric response, on r²SCAN0 in our DFT code"], "why": "It ran, and gave no value of this that we count. Its report says: This tool's values are printed only as calculated, and are too unsure to count as results. The response to a field didn't converge with the k-points of our usual mesh, nor with those of a finer one."}, {"methods": ["the dielectric response, on BLYP in our DFT code"], "why": "It ran, and gave no value of this that we count. Its report says: This tool's values are printed only as calculated, and are too unsure to count as results. In BLYP the least direct gap is only 0.14 eV, which is under the limit that we set for relying on the response to a field."}], "notes_on_the_results": {"notes_on_several_methods": [{"methods": ["LDA, of the electrons alone, at long wavelengths", "PBEsol, of the electrons alone, at long wavelengths", "RPBE, of the electrons alone, at long wavelengths", "PBE+D3, of the electrons alone, at long wavelengths", "revPBE+D3, of the electrons alone, at long wavelengths", "r²SCAN+D3, of the electrons alone, at long wavelengths", "r²SCAN, of the electrons alone, at long wavelengths in our DFT code, on the structure from r²SCAN"], "note": "The k-mesh may be coarse for the vibrations. It wasn't refined further, since a small error in their forces would change the static permittivity by under 4%."}]}}